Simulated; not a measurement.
{"formula": "NiWO4", "space_group": "P2/c", "property": "magnetic order and moments", "units": {"spin moment of Ni": "μB"}, "notes": ["A real order can be non-collinear, or repeat over a longer distance than any of the few arrangements that are calculated.", "An ordered moment that is measured by neutrons includes the orbital part, and in an antiferromagnet is lowered by zero-point fluctuations of the spins, while a calculated one is the spin within a sphere.", "An atom's calculated moment is the spin within a sphere whose radius is about 0.4 of its shortest bond. That isn't what is measured: in an ionic crystal it leaves out part of the ion's spin, a tenth in one test. So no difference from a measured moment is worked out.", "A calculated order is given here only by its sort, so an antiferromagnetic one may have another pattern than the measured one.", "The measured volume is a single paper's, mostly at room temperature, and other papers' can differ from it by 1 or 2%.", "A ground state's magnetic order is among collinear orders.", "A ground state's spin moment of Ni is of the spin within an atomic sphere.", "A hybrid's magnetic order is among a few collinear orders from r²SCAN's search.", "The starting structure is a measured one from the Crystallography Open Database, with 12 atoms in the primitive cell.", "The ground states with a U are in r²SCAN+U (U = 2.4 eV on Ni and 3 eV on W) and PBE+U (U = 6.2 eV on Ni and 6.2 eV on W).", "Each ground state has the lowest of a few collinear magnetic orders, which needn't be the real crystal's.", "A method without structure_from relaxed the crystal itself. Its time sums all of its runs on this crystal, with any search of magnetic orders. A method with structure_from starts from that ground state, whose runs its time leaves out, and so does one with relaxed_again_from, which then relaxes the crystal by its own method. Runs on elements and free atoms, which many crystals share, are mostly left out too. Machines differ, so like runs' times can differ severalfold. K-points are counted before symmetry."], "measured": [{"quantity": "magnetic order", "value": "antiferromagnetic", "conditions": "doubling the 4.6 Å axis, by neutron diffraction, at low temperature", "source": "quoted by Prosnikov et al., arXiv:1705.11137, 2017"}, {"quantity": "ordered moment of Ni", "value": 2.25, "conditions": "by neutron diffraction, on a single crystal", "source": "Wilkinson and Sprague, Zeitschrift für Kristallographie, 1977"}], "calculated": {"the local density approximation": [{"method": "LDA", "program": "our DFT code", "values": {"magnetic order": "antiferromagnetic", "spin moment of Ni": 1.32}, "volume_above_measured_percent": -6.4, "vCPU_hours": 2.3, "longest_run": "Our DFT code, LDA relaxation (24 atoms, 72 k-points, spin-polarised, 6 steps): 91 s on 16 vCPUs (Intel Xeon)"}], "GGAs": [{"method": "AM05", "program": "VASP 6.6.1", "values": {"magnetic order": "antiferromagnetic", "spin moment of Ni": 1.41}, "volume_above_measured_percent": -2.4}, {"method": "BLYP", "program": "our DFT code", "values": {"magnetic order": "antiferromagnetic", "spin moment of Ni": 1.52}, "volume_above_measured_percent": 5.8, "vCPU_hours": 1.4, "longest_run": "Our DFT code, BLYP relaxation (12 atoms, 144 k-points, spin-polarised, 10 steps): 2.2 min on 16 vCPUs (Intel Xeon)"}, {"method": "PBE", "program": "VASP 6.6.1", "values": {"magnetic order": "antiferromagnetic", "spin moment of Ni": 1.51}, "volume_above_measured_percent": 2.3}, {"method": "PBE", "program": "our DFT code", "values": {"magnetic order": "antiferromagnetic", "spin moment of Ni": 1.5}, "volume_above_measured_percent": 2.1, "vCPU_hours": 1.2, "longest_run": "Our DFT code, PBE relaxation (12 atoms, 144 k-points, spin-polarised, 8 steps): 53 s on 16 vCPUs (Intel Xeon)"}, {"method": "PBEsol", "program": "our DFT code", "values": {"magnetic order": "antiferromagnetic", "spin moment of Ni": 1.43}, "volume_above_measured_percent": -2.8, "vCPU_hours": 2.2, "longest_run": "Our DFT code, PBEsol relaxation (24 atoms, 72 k-points, spin-polarised, 7 steps): 2.0 min on 16 vCPUs (Intel Xeon)"}, {"method": "PBEsol", "program": "VASP 6.6.1", "values": {"magnetic order": "antiferromagnetic", "spin moment of Ni": 1.44}, "volume_above_measured_percent": -2.6}, {"method": "revPBE", "program": "our DFT code", "values": {"magnetic order": "antiferromagnetic", "spin moment of Ni": 1.53}, "volume_above_measured_percent": 4.7, "vCPU_hours": 1.2, "longest_run": "Our DFT code, revPBE single point with band energies (24 atoms, 150 k-points, bands at 45 k-points, spin-polarised): 44 s on 16 vCPUs (Intel Xeon)"}, {"method": "RPBE", "program": "our DFT code", "values": {"magnetic order": "antiferromagnetic", "spin moment of Ni": 1.54}, "volume_above_measured_percent": 5.7, "vCPU_hours": 1.2, "longest_run": "Our DFT code, RPBE single point (12 atoms, 300 k-points, spin-polarised): 44 s on 4 vCPUs (Intel Xeon)"}], "GGAs with dispersion forces": [{"method": "BEEF-vdW", "program": "VASP 6.6.1", "values": {"magnetic order": "antiferromagnetic", "spin moment of Ni": 1.55}, "volume_above_measured_percent": 4.0}, {"method": "optB86b-vdW", "program": "VASP 6.6.1", "values": {"magnetic order": "antiferromagnetic", "spin moment of Ni": 1.47}, "volume_above_measured_percent": -0.8}, {"method": "optB88-vdW", "program": "VASP 6.6.1", "values": {"magnetic order": "antiferromagnetic", "spin moment of Ni": 1.48}, "volume_above_measured_percent": 0.6}, {"method": "PBE+D3", "program": "our DFT code", "values": {"magnetic order": "antiferromagnetic", "spin moment of Ni": 1.49}, "volume_above_measured_percent": -0.1, "vCPU_hours": 1.4, "longest_run": "Our DFT code, PBE+D3 relaxation (12 atoms, 144 k-points, spin-polarised, 7 steps): 63 s on 16 vCPUs (Intel Xeon)"}, {"method": "rev-vdW-DF2", "program": "VASP 6.6.1", "values": {"magnetic order": "antiferromagnetic", "spin moment of Ni": 1.46}, "volume_above_measured_percent": -0.4}, {"method": "revPBE+D3", "program": "our DFT code", "caution": "Some of these results are doubtful; see the notes after them.", "values": {"magnetic order": "antiferromagnetic", "spin moment of Ni": 1.51}, "volume_above_measured_percent": 0.6, "vCPU_hours": 1.6, "longest_run": "Our DFT code, revPBE+D3 single point with band energies (24 atoms, 150 k-points, bands at 41 k-points, spin-polarised): 76 s on 16 vCPUs (Intel Xeon)", "notes_on_the_results": {"notes": ["D3's coefficients change steeply with this crystal's size, which may have given it a false cell, energy, modulus or magnetic order."]}}, {"method": "rVV10", "program": "VASP 6.6.1", "values": {"magnetic order": "antiferromagnetic", "spin moment of Ni": 1.51}, "volume_above_measured_percent": 3.0}, {"method": "vdW-DF-cx", "program": "VASP 6.6.1", "values": {"magnetic order": "antiferromagnetic", "spin moment of Ni": 1.45}, "volume_above_measured_percent": -1.9}, {"method": "vdW-DF2", "program": "VASP 6.6.1", "values": {"magnetic order": "antiferromagnetic", "spin moment of Ni": 1.54}, "volume_above_measured_percent": 8.0}, {"method": "vdW-DF3-opt2", "program": "VASP 6.6.1", "values": {"magnetic order": "antiferromagnetic", "spin moment of Ni": 1.46}, "volume_above_measured_percent": -0.9}], "meta-GGAs": [{"method": "LAK", "program": "VASP 6.6.1", "values": {"magnetic order": "antiferromagnetic", "spin moment of Ni": 1.69}, "volume_above_measured_percent": 2.6}, {"method": "MS2", "program": "VASP 6.6.1", "values": {"magnetic order": "antiferromagnetic", "spin moment of Ni": 1.61}, "volume_above_measured_percent": -0.9}, {"method": "revTPSS", "program": "VASP 6.6.1", "values": {"magnetic order": "antiferromagnetic", "spin moment of Ni": 1.54}, "volume_above_measured_percent": -0.5}, {"method": "r²SCAN", "program": "our DFT code", "values": {"magnetic order": "antiferromagnetic", "spin moment of Ni": 1.63}, "volume_above_measured_percent": -0.4, "vCPU_hours": 2.0, "longest_run": "Our DFT code, r²SCAN single point with band energies (24 atoms, 150 k-points, bands at 93 k-points, spin-polarised): 2.4 min on 16 vCPUs (Intel Xeon)"}, {"method": "r²SCAN", "program": "VASP 6.6.1", "values": {"magnetic order": "antiferromagnetic", "spin moment of Ni": 1.64}, "volume_above_measured_percent": -0.2}, {"method": "r²SCAN", "program": "ABINIT 10.8.3", "values": {"magnetic order": "antiferromagnetic", "spin moment of Ni": 1.63}, "volume_above_measured_percent": -0.4}, {"method": "r²SCAN+D3", "program": "our DFT code", "values": {"magnetic order": "antiferromagnetic", "spin moment of Ni": 1.63}, "volume_above_measured_percent": -1.3, "vCPU_hours": 1.9, "longest_run": "Our DFT code, r²SCAN+D3 relaxation (12 atoms, 72 k-points, spin-polarised, 8 steps): 1.8 min on 16 vCPUs (Intel Xeon)"}, {"method": "r²SCAN+D4", "program": "our DFT code", "values": {"magnetic order": "antiferromagnetic", "spin moment of Ni": 1.63}, "volume_above_measured_percent": -1.2, "vCPU_hours": 2.0, "longest_run": "Our DFT code, r²SCAN+D4 single point with band energies (24 atoms, 150 k-points, bands at 37 k-points, spin-polarised): 2.0 min on 16 vCPUs (Intel Xeon)"}, {"method": "r²SCAN+rVV10", "program": "our DFT code", "values": {"magnetic order": "antiferromagnetic", "spin moment of Ni": 1.63}, "volume_above_measured_percent": -1.5, "vCPU_hours": 2.1, "longest_run": "Our DFT code, r²SCAN+rVV10 relaxation (12 atoms, 72 k-points, spin-polarised, 8 steps): 2.2 min on 16 vCPUs (Intel Xeon)"}], "functionals with a Hubbard U": [{"method": "PBE+U", "program": "our DFT code", "values": {"magnetic order": "antiferromagnetic", "spin moment of Ni": 1.73}, "volume_above_measured_percent": 5.1, "vCPU_hours": 1.3, "longest_run": "Our DFT code, PBE+U single point (12 atoms, 300 k-points, spin-polarised): 2.7 min on 4 vCPUs (Intel Xeon)"}, {"method": "r²SCAN+U", "program": "our DFT code", "values": {"magnetic order": "antiferromagnetic", "spin moment of Ni": 1.71}, "volume_above_measured_percent": 0.7, "vCPU_hours": 2.6, "longest_run": "Our DFT code, r²SCAN+U relaxation (12 atoms, 72 k-points, spin-polarised, 8 steps): 2.9 min on 16 vCPUs (Intel Xeon)"}, {"method": "PBEsol with its own U and V", "program": "our DFT code", "structure_from": "r²SCAN+U", "calculation": "linear response for U and V", "magnetic_order_of_its_ground_state": "antiferromagnetic", "values": {"spin moment of Ni": 1.72}, "vCPU_hours": 8.2, "longest_run": "Our DFT code, PBEsol+U+V self-consistent Hubbard parameters by DFPT with ground states and bands (24 atoms, 8 k-points, 4-point q-mesh, spin-polarised): 15 min on 32 vCPUs (Intel Xeon)"}, {"method": "r²SCAN with its own U and V", "program": "our DFT code", "structure_from": "r²SCAN+U", "calculation": "linear response for U and V in r²SCAN", "magnetic_order_of_its_ground_state": "antiferromagnetic", "values": {"spin moment of Ni": 1.77}, "vCPU_hours": 109, "longest_run": "Our DFT code, r²SCAN+U+V self-consistent Hubbard parameters by finite-difference linear response in the cell and a supercell, with ground states and bands (192 atoms, 2 k-points, spin-polarised): 1.8 h on 60 vCPUs (AMD EPYC)"}], "hybrid functionals": [{"method": "B3LYP", "program": "our DFT code", "values": {"magnetic order": "antiferromagnetic", "spin moment of Ni": 1.7}, "volume_above_measured_percent": 3.3, "vCPU_hours": 17, "longest_run": "Our DFT code, B3LYP relaxation (24 atoms, 24 k-points, spin-polarised, 7 steps): 27 min on 16 vCPUs (AMD EPYC)"}, {"method": "HSE06", "program": "our DFT code", "values": {"magnetic order": "antiferromagnetic", "spin moment of Ni": 1.72}, "volume_above_measured_percent": 0.4, "vCPU_hours": 18, "longest_run": "Our DFT code, HSE06 relaxation (24 atoms, 24 k-points, spin-polarised, 7 steps): 27 min on 16 vCPUs (AMD EPYC)"}, {"method": "HSE06+D3", "program": "our DFT code", "caution": "Some of these results are doubtful; see the notes after them.", "values": {"magnetic order": "antiferromagnetic", "spin moment of Ni": 1.71}, "volume_above_measured_percent": -1.6, "vCPU_hours": 16, "longest_run": "Our DFT code, HSE06+D3 relaxation (24 atoms, 24 k-points, spin-polarised, 6 steps): 25 min on 16 vCPUs (AMD EPYC)", "notes_on_the_results": {"notes": ["D3's coefficients change steeply with this crystal's size, which may have given it a false cell, energy, modulus or magnetic order."]}}, {"method": "HSEsol", "program": "our DFT code", "values": {"magnetic order": "antiferromagnetic", "spin moment of Ni": 1.7}, "volume_above_measured_percent": -2.6, "vCPU_hours": 15, "longest_run": "Our DFT code, HSEsol relaxation (24 atoms, 24 k-points, spin-polarised, 5 steps): 24 min on 16 vCPUs (Intel Xeon)"}, {"method": "PBE0", "program": "our DFT code", "values": {"magnetic order": "antiferromagnetic", "spin moment of Ni": 1.72}, "volume_above_measured_percent": 0.3, "vCPU_hours": 22, "longest_run": "Our DFT code, PBE0 relaxation (24 atoms, 24 k-points, spin-polarised, 7 steps): 30 min on 16 vCPUs (AMD EPYC)"}, {"method": "r²SCAN0", "program": "our DFT code", "values": {"magnetic order": "antiferromagnetic", "spin moment of Ni": 1.75}, "volume_above_measured_percent": -1.1, "vCPU_hours": 19, "longest_run": "Our DFT code, r²SCAN0 relaxation (12 atoms, 48 k-points, spin-polarised, 9 steps): 19 min on 16 vCPUs (Intel Xeon)"}, {"method": "r²SCANh", "program": "our DFT code", "values": {"magnetic order": "antiferromagnetic", "spin moment of Ni": 1.7}, "volume_above_measured_percent": -0.7, "vCPU_hours": 17, "longest_run": "Our DFT code, r²SCANh relaxation (24 atoms, 24 k-points, spin-polarised, 5 steps): 22 min on 16 vCPUs (Intel Xeon)"}]}, "without_a_value": [{"methods": ["SCAN in VASP"], "why": "Our set-up doesn't run it."}, {"methods": ["r²SCAN-L in VASP"], "why": "Our set-up doesn't run it."}, {"methods": ["OFR2 in VASP"], "why": "Our set-up doesn't run it."}]}